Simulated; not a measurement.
{"formula": "Sr2CuO2Cl2", "space_group": "I4/mmm", "property": "cell", "units": {"volume": "Å³ per atom", "a": "Å", "c": "Å"}, "notes": ["The measured volume is a single paper's, mostly at room temperature, and other papers' can differ from it by 1 or 2%.", "A calculated cell leaves out zero-point and thermal expansion, unless its method names them.", "The starting structure is a measured one from the Crystallography Open Database, with 7 atoms in the primitive cell.", "The ground states with a U are in r²SCAN+U (U = 3 eV on Cu).", "Each ground state has the lowest of a few collinear magnetic orders, which needn't be the real crystal's.", "A method without structure_from relaxed the crystal itself. Its time sums all of its runs on this crystal, with any search of magnetic orders. A method with structure_from starts from that ground state, whose runs its time leaves out, and so does one with relaxed_again_from, which then relaxes the crystal by its own method. Runs on elements and free atoms, which many crystals share, are mostly left out too. Machines differ, so like runs' times can differ severalfold. K-points are counted before symmetry."], "measured": [{"quantity": "volume", "value": 17.63, "conditions": "at an unlisted temperature", "source": "Grande and Müller-Buschbaum, Zeitschrift für anorganische und allgemeine Chemie, 1975; COD 2002194"}, {"quantity": "a", "value": 3.975, "conditions": "at an unlisted temperature", "source": "Grande and Müller-Buschbaum, Zeitschrift für anorganische und allgemeine Chemie, 1975; COD 2002194"}, {"quantity": "c", "value": 15.618, "conditions": "at an unlisted temperature", "source": "Grande and Müller-Buschbaum, Zeitschrift für anorganische und allgemeine Chemie, 1975; COD 2002194"}], "calculated": {"the local density approximation": [{"method": "LDA", "program": "dft", "values": {"volume": 16.37, "a": 3.876, "c": 15.252}, "minus_measured": {"volume": -1.26, "a": -0.099, "c": -0.366}, "volume_above_measured_percent": -7.2, "magnetic_order": "none", "vCPU_hours": 0.19, "longest_run": "LDA single point (14 atoms, 100 k-points, spin-polarised, light settings): 26 s on 4 vCPUs (Intel Xeon)"}], "GGAs": [{"method": "BLYP", "program": "dft", "values": {"volume": 20.0, "a": 4.013, "c": 17.394}, "minus_measured": {"volume": 2.37, "a": 0.038, "c": 1.776}, "volume_above_measured_percent": 13.5, "magnetic_order": "none", "vCPU_hours": 0.52, "longest_run": "BLYP relaxation (7 atoms, 400 k-points, spin-polarised, 18 steps): 58 s on 4 vCPUs (Intel Xeon)"}, {"method": "PBE", "program": "dft", "values": {"volume": 18.36, "a": 3.982, "c": 16.212}, "minus_measured": {"volume": 0.73, "a": 0.007, "c": 0.594}, "volume_above_measured_percent": 4.2, "magnetic_order": "none", "vCPU_hours": 0.27, "longest_run": "PBE relaxation (7 atoms, 400 k-points, spin-polarised, 6 steps): 29 s on 4 vCPUs (Intel Xeon)"}, {"method": "PBEsol", "program": "dft", "values": {"volume": 17.15, "a": 3.924, "c": 15.593}, "minus_measured": {"volume": -0.48, "a": -0.051, "c": -0.025}, "volume_above_measured_percent": -2.7, "magnetic_order": "none", "vCPU_hours": 0.21, "longest_run": "PBEsol relaxation (7 atoms, 400 k-points, spin-polarised, 7 steps): 28 s on 4 vCPUs (Intel Xeon)"}, {"method": "revPBE", "program": "dft", "caution": "Some of these results are doubtful; see the notes after them.", "values": {"volume": 23.49, "a": 3.983, "c": 20.729}, "minus_measured": {"volume": 5.86, "a": 0.008, "c": 5.111}, "volume_above_measured_percent": 33.2, "magnetic_order": "none", "vCPU_hours": 3.3, "longest_run": "revPBE relaxation (14 atoms, 280 k-points, spin-polarised, 4 steps): 3.5 min on 16 vCPUs (AMD EPYC)", "notes_on_the_results": {"notes": ["Its relaxation moved far from the starting structure, so its bonding may differ from the real crystal's."]}}, {"method": "RPBE", "program": "dft", "caution": "Some of these results are doubtful; see the notes after them.", "values": {"volume": 22.56, "a": 3.998, "c": 19.758}, "minus_measured": {"volume": 4.93, "a": 0.023, "c": 4.14}, "volume_above_measured_percent": 28.0, "magnetic_order": "none", "vCPU_hours": 4.2, "longest_run": "RPBE relaxation (14 atoms, 280 k-points, spin-polarised, 4 steps): 6.0 min on 16 vCPUs (Intel Xeon)", "notes_on_the_results": {"notes": ["Its relaxation moved far from the starting structure, so its bonding may differ from the real crystal's."]}}], "GGAs with dispersion forces": [{"method": "PBE+D3", "program": "dft", "values": {"volume": 17.47, "a": 3.958, "c": 15.61}, "minus_measured": {"volume": -0.16, "a": -0.017, "c": -0.008}, "volume_above_measured_percent": -0.9, "magnetic_order": "none", "vCPU_hours": 0.19, "longest_run": "PBE+D3 single point (7 atoms, 800 k-points, spin-polarised): 28 s on 4 vCPUs (Intel Xeon)"}, {"method": "revPBE+D3", "program": "dft", "values": {"volume": 17.49, "a": 3.966, "c": 15.565}, "minus_measured": {"volume": -0.14, "a": -0.009, "c": -0.053}, "volume_above_measured_percent": -0.8, "magnetic_order": "none", "vCPU_hours": 0.2, "longest_run": "revPBE+D3 single point (7 atoms, 800 k-points, spin-polarised): 29 s on 4 vCPUs (Intel Xeon)"}], "meta-GGAs": [{"method": "r²SCAN", "program": "dft", "values": {"volume": 17.68, "a": 3.959, "c": 15.792}, "minus_measured": {"volume": 0.05, "a": -0.016, "c": 0.174}, "volume_above_measured_percent": 0.3, "magnetic_order": "antiferromagnetic", "vCPU_hours": 0.72, "longest_run": "r²SCAN single point with band energies (14 atoms, 200 k-points, bands at 106 k-points, spin-polarised): 26 s on 16 vCPUs (AMD EPYC)"}, {"method": "r²SCAN+D3", "program": "dft", "values": {"volume": 17.32, "a": 3.947, "c": 15.569}, "minus_measured": {"volume": -0.31, "a": -0.028, "c": -0.049}, "volume_above_measured_percent": -1.7, "magnetic_order": "antiferromagnetic", "vCPU_hours": 0.77, "longest_run": "r²SCAN+D3 single point (7 atoms, 800 k-points, spin-polarised): 32 s on 4 vCPUs (Intel Xeon)"}, {"method": "r²SCAN+D4", "program": "dft", "values": {"volume": 17.47, "a": 3.952, "c": 15.658}, "minus_measured": {"volume": -0.16, "a": -0.023, "c": 0.04}, "volume_above_measured_percent": -0.9, "magnetic_order": "antiferromagnetic", "vCPU_hours": 0.79, "longest_run": "r²SCAN+D4 single point with band energies (14 atoms, 200 k-points, bands at 34 k-points, spin-polarised): 33 s on 16 vCPUs (Intel Xeon)"}, {"method": "r²SCAN+rVV10", "program": "dft", "values": {"volume": 17.33, "a": 3.947, "c": 15.573}, "minus_measured": {"volume": -0.3, "a": -0.028, "c": -0.045}, "volume_above_measured_percent": -1.7, "magnetic_order": "antiferromagnetic", "vCPU_hours": 0.74, "longest_run": "r²SCAN+rVV10 single point (14 atoms, 72 k-points, spin-polarised, light settings): 15 s on 4 vCPUs (Intel Xeon)"}], "functionals with a Hubbard U": [{"method": "r²SCAN+U", "program": "dft", "values": {"volume": 17.7, "a": 3.97, "c": 15.723}, "minus_measured": {"volume": 0.07, "a": -0.005, "c": 0.105}, "volume_above_measured_percent": 0.4, "magnetic_order": "antiferromagnetic", "vCPU_hours": 0.47, "longest_run": "r²SCAN+U single point (7 atoms, 800 k-points, spin-polarised): 21 s on 4 vCPUs (Intel Xeon)"}], "hybrid functionals": [{"method": "B3LYP", "program": "dft", "values": {"volume": 18.84, "a": 3.996, "c": 16.519}, "minus_measured": {"volume": 1.21, "a": 0.021, "c": 0.901}, "volume_above_measured_percent": 6.9, "magnetic_order": "antiferromagnetic", "vCPU_hours": 24, "longest_run": "B3LYP relaxation (7 atoms, 64 k-points, spin-polarised, 8 steps): 46 min on 16 vCPUs (AMD EPYC)"}, {"method": "HSE06", "program": "dft", "values": {"volume": 17.94, "a": 3.963, "c": 15.994}, "minus_measured": {"volume": 0.31, "a": -0.012, "c": 0.376}, "volume_above_measured_percent": 1.8, "magnetic_order": "antiferromagnetic", "vCPU_hours": 7.1, "longest_run": "HSE06 single point (7 atoms, 64 k-points, spin-polarised): 17 min on 16 vCPUs (AMD EPYC)"}, {"method": "HSE06+D3", "program": "dft", "values": {"volume": 16.89, "a": 3.931, "c": 15.301}, "minus_measured": {"volume": -0.74, "a": -0.044, "c": -0.317}, "volume_above_measured_percent": -4.2, "magnetic_order": "antiferromagnetic", "vCPU_hours": 8.5, "longest_run": "HSE06+D3 single point (7 atoms, 64 k-points, spin-polarised): 18 min on 16 vCPUs (AMD EPYC)"}, {"method": "HSEsol", "program": "dft", "values": {"volume": 17.07, "a": 3.923, "c": 15.528}, "minus_measured": {"volume": -0.56, "a": -0.052, "c": -0.09}, "volume_above_measured_percent": -3.2, "magnetic_order": "antiferromagnetic", "vCPU_hours": 23, "longest_run": "HSEsol relaxation (7 atoms, 64 k-points, spin-polarised, 7 steps): 40 min on 16 vCPUs (AMD EPYC)"}, {"method": "PBE0", "program": "dft", "values": {"volume": 17.88, "a": 3.962, "c": 15.946}, "minus_measured": {"volume": 0.25, "a": -0.013, "c": 0.328}, "volume_above_measured_percent": 1.4, "magnetic_order": "antiferromagnetic", "vCPU_hours": 9.3, "longest_run": "PBE0 single point (7 atoms, 64 k-points, spin-polarised): 21 min on 16 vCPUs (Intel Xeon)"}, {"method": "r²SCAN0", "program": "dft", "values": {"volume": 17.51, "a": 3.95, "c": 15.712}, "minus_measured": {"volume": -0.12, "a": -0.025, "c": 0.094}, "volume_above_measured_percent": -0.6, "magnetic_order": "antiferromagnetic", "vCPU_hours": 7.6, "longest_run": "r²SCAN0 single point (7 atoms, 64 k-points, spin-polarised): 11 min on 16 vCPUs (AMD EPYC)"}, {"method": "r²SCANh", "program": "dft", "values": {"volume": 17.6, "a": 3.956, "c": 15.748}, "minus_measured": {"volume": -0.03, "a": -0.019, "c": 0.13}, "volume_above_measured_percent": -0.1, "magnetic_order": "antiferromagnetic", "vCPU_hours": 15, "longest_run": "r²SCANh relaxation (7 atoms, 64 k-points, spin-polarised, 4 steps): 21 min on 16 vCPUs (AMD EPYC)"}]}}